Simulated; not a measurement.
{"formula": "CaF2", "space_group": "Fm-3m", "property": "thermal expansion", "units": {"linear thermal expansion": "10⁻⁶/K"}, "notes": ["The starting structure is a measured one from the Crystallography Open Database, with 3 atoms in the primitive cell.", "A method without structure_from relaxed the crystal itself. Its time sums all of its runs on this crystal, with any search of magnetic orders. A method with structure_from starts from that ground state, whose runs its time leaves out, and so does one with relaxed_again_from, which then relaxes the crystal by its own method. Runs on elements and free atoms, which many crystals share, are mostly left out too. Machines differ, so like runs' times can differ severalfold. K-points are counted before symmetry."], "notes_on_several_methods": [{"methods": "all", "note": "This first-order formula was chosen here over the full quasi-harmonic one because it matched measured expansions better, and this crystal may have been among those compared."}], "measured": [{"quantity": "linear thermal expansion", "value": 18.85, "conditions": "at 273 K", "source": "quoted by Xiao et al., arXiv:2202.11041, 2022"}, {"quantity": "Grüneisen parameter", "value": 1.83, "conditions": "from expansion, bulk modulus and heat capacity", "source": "assessed by Jones, thesis, 1976"}], "calculated": {"learned potentials": [{"method": "PET-MAD, quasi-harmonic to first order, on a structure that the potential relaxed and DFT didn't, at 300 K", "program": "the learned potential PET-MAD", "relaxed_again_from": "r²SCAN", "calculation": "quasi-harmonic phonons in a learned potential", "values": {"linear thermal expansion": 12.0, "Grüneisen parameter": 1.12}, "minus_measured": {"linear thermal expansion": -6.9, "Grüneisen parameter": -0.71}, "vCPU_hours": 0.063, "longest_run": "The learned potential PET-MAD, relaxation, and quasi-harmonic phonons in supercells (3-atom unit cell): 42 s on 4 vCPUs (AMD EPYC)"}, {"method": "PET-OMAD, quasi-harmonic to first order, on a structure that the potential relaxed and DFT didn't, at 300 K", "program": "the learned potential PET-OMAD", "relaxed_again_from": "r²SCAN", "calculation": "quasi-harmonic phonons in a learned potential", "values": {"linear thermal expansion": 20.1, "Grüneisen parameter": 1.83}, "minus_measured": {"linear thermal expansion": 1.2, "Grüneisen parameter": 0.0}, "vCPU_hours": 0.044, "longest_run": "The learned potential PET-OMAD, relaxation, and quasi-harmonic phonons in supercells (3-atom unit cell): 29 s on 4 vCPUs (AMD EPYC)"}, {"method": "PET-OMat, quasi-harmonic to first order, on a structure that the potential relaxed and DFT didn't, at 300 K", "program": "the learned potential PET-OMat", "relaxed_again_from": "r²SCAN", "calculation": "quasi-harmonic phonons in a learned potential", "values": {"linear thermal expansion": 21.3, "Grüneisen parameter": 1.83}, "minus_measured": {"linear thermal expansion": 2.4, "Grüneisen parameter": 0.0}, "vCPU_hours": 0.039, "longest_run": "The learned potential PET-OMat, relaxation, and quasi-harmonic phonons in supercells (3-atom unit cell): 27 s on 4 vCPUs (AMD EPYC)"}], "GGAs": [{"method": "PBEsol, quasi-harmonic to first order, at 300 K, on the crystal relaxed again in that", "program": "The DFT code; the learned potential PET-OMAD; the learned potential PET-MAD; the learned potential PET-OMat", "relaxed_again_from": "r²SCAN", "calculation": "quasi-harmonic phonons", "notes": ["Learned potentials only chose its wavevectors and screened its stability."], "values": {"linear thermal expansion": 20.6, "Grüneisen parameter": 1.88}, "minus_measured": {"linear thermal expansion": 1.8, "Grüneisen parameter": 0.05}, "vCPU_hours": 0.47, "longest_run": "PBEsol single point (12 atoms, 60 k-points): 25 s on 4 vCPUs (Intel Xeon)"}], "meta-GGAs": [{"method": "r²SCAN, quasi-harmonic to first order, at 300 K", "program": "The DFT code; the learned potential PET-OMAD; the learned potential PET-MAD; the learned potential PET-OMat", "structure_from": "r²SCAN", "calculation": "quasi-harmonic phonons", "notes": ["Learned potentials only chose its wavevectors and screened its stability."], "values": {"linear thermal expansion": 18.4, "Grüneisen parameter": 1.77}, "minus_measured": {"linear thermal expansion": -0.5, "Grüneisen parameter": -0.06}, "vCPU_hours": 0.5, "longest_run": "r²SCAN single point (12 atoms, 72 k-points): 21 s on 4 vCPUs (Intel Xeon)"}]}}